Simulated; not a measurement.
{"formula": "YOs2", "space_group": "P6_3/mmc", "property": "Sommerfeld coefficient", "units": {"Sommerfeld coefficient": "mJ/(mol K²)"}, "notes": ["A measured coefficient includes the enhancement of the electrons' mass by phonons and by spin fluctuations.", "A value from a ground state's bands leaves out spin–orbit coupling.", "The starting structure is a calculated one from the Materials Project, with 12 atoms in the primitive cell.", "Each ground state has the lowest of a few collinear magnetic orders, which needn't be the real crystal's.", "A method without structure_from relaxed the crystal itself. Its time sums all of its runs on this crystal, with any search of magnetic orders. A method with structure_from starts from that ground state, whose runs its time leaves out, and so does one with relaxed_again_from, which then relaxes the crystal by its own method. Runs on elements and free atoms, which many crystals share, are mostly left out too. Machines differ, so like runs' times can differ severalfold. K-points are counted before symmetry."], "measured": [{"quantity": "Sommerfeld coefficient", "value": 11.1, "conditions": "from the heat capacity, on a polycrystal", "source": "Górnicka et al., Scientific Reports, 2023"}], "calculated": {"the local density approximation": [{"method": "LDA's bands alone, averaged over about 0.1 eV", "program": "our DFT code", "values": {"Sommerfeld coefficient": 7.29}, "minus_measured": {"Sommerfeld coefficient": -3.81}, "magnetic_order": "none", "vCPU_hours": 0.56, "longest_run": "Our DFT code, LDA single point (12 atoms, 196 k-points, spin-polarised, light settings): 64 s on 4 vCPUs (Intel Xeon)"}], "GGAs": [{"method": "BLYP's bands alone, averaged over about 0.1 eV", "program": "our DFT code", "values": {"Sommerfeld coefficient": 8.1}, "minus_measured": {"Sommerfeld coefficient": -3.0}, "magnetic_order": "none", "vCPU_hours": 0.84, "longest_run": "Our DFT code, BLYP single point (12 atoms, 196 k-points, spin-polarised, light settings): 54 s on 4 vCPUs (Intel Xeon)"}, {"method": "PBE's bands alone, averaged over about 0.1 eV", "program": "VASP 6.6.1", "values": {"Sommerfeld coefficient": 8.2}, "minus_measured": {"Sommerfeld coefficient": -2.9}, "magnetic_order": "none"}, {"method": "PBE's bands alone, averaged over about 0.1 eV", "program": "our DFT code", "values": {"Sommerfeld coefficient": 7.79}, "minus_measured": {"Sommerfeld coefficient": -3.31}, "magnetic_order": "none", "vCPU_hours": 0.78, "longest_run": "Our DFT code, PBE single point (12 atoms, 196 k-points, spin-polarised, light settings): 48 s on 4 vCPUs (Intel Xeon)"}, {"method": "PBEsol's bands alone, averaged over about 0.1 eV", "program": "our DFT code", "values": {"Sommerfeld coefficient": 7.49}, "minus_measured": {"Sommerfeld coefficient": -3.61}, "magnetic_order": "none", "vCPU_hours": 0.73, "longest_run": "Our DFT code, PBEsol single point (12 atoms, 196 k-points, spin-polarised, light settings): 61 s on 4 vCPUs (Intel Xeon)"}, {"method": "PBEsol's bands alone, averaged over about 0.1 eV", "program": "VASP 6.6.1", "values": {"Sommerfeld coefficient": 7.87}, "minus_measured": {"Sommerfeld coefficient": -3.23}, "magnetic_order": "none"}, {"method": "revPBE's bands alone, averaged over about 0.1 eV", "program": "our DFT code", "values": {"Sommerfeld coefficient": 7.99}, "minus_measured": {"Sommerfeld coefficient": -3.11}, "magnetic_order": "none", "vCPU_hours": 0.65, "longest_run": "Our DFT code, revPBE single point (12 atoms, 196 k-points, spin-polarised, light settings): 40 s on 4 vCPUs (Intel Xeon)"}, {"method": "RPBE's bands alone, averaged over about 0.1 eV", "program": "our DFT code", "values": {"Sommerfeld coefficient": 8.04}, "minus_measured": {"Sommerfeld coefficient": -3.06}, "magnetic_order": "none", "vCPU_hours": 0.76, "longest_run": "Our DFT code, RPBE single point (12 atoms, 196 k-points, spin-polarised, light settings): 46 s on 4 vCPUs (AMD EPYC)"}], "GGAs with dispersion forces": [{"method": "BEEF-vdW's bands alone, averaged over about 0.1 eV", "program": "VASP 6.6.1", "values": {"Sommerfeld coefficient": 8.34}, "minus_measured": {"Sommerfeld coefficient": -2.76}, "magnetic_order": "none"}, {"method": "optB86b-vdW's bands alone, averaged over about 0.1 eV", "program": "VASP 6.6.1", "values": {"Sommerfeld coefficient": 8.06}, "minus_measured": {"Sommerfeld coefficient": -3.04}, "magnetic_order": "none"}, {"method": "PBE+D3's bands alone, averaged over about 0.1 eV", "program": "our DFT code", "values": {"Sommerfeld coefficient": 7.54}, "minus_measured": {"Sommerfeld coefficient": -3.56}, "magnetic_order": "none", "vCPU_hours": 0.7, "longest_run": "Our DFT code, PBE+D3 single point (12 atoms, 196 k-points, spin-polarised, light settings): 59 s on 4 vCPUs (Intel Xeon)"}, {"method": "rev-vdW-DF2's bands alone, averaged over about 0.1 eV", "program": "VASP 6.6.1", "values": {"Sommerfeld coefficient": 8.08}, "minus_measured": {"Sommerfeld coefficient": -3.02}, "magnetic_order": "none"}, {"method": "revPBE+D3's bands alone, averaged over about 0.1 eV", "program": "our DFT code", "values": {"Sommerfeld coefficient": 7.45}, "minus_measured": {"Sommerfeld coefficient": -3.65}, "magnetic_order": "none", "vCPU_hours": 0.76, "longest_run": "Our DFT code, revPBE+D3 single point (12 atoms, 196 k-points, spin-polarised, light settings): 69 s on 4 vCPUs (Intel Xeon)"}, {"method": "rVV10's bands alone, averaged over about 0.1 eV", "program": "VASP 6.6.1", "values": {"Sommerfeld coefficient": 8.44}, "minus_measured": {"Sommerfeld coefficient": -2.66}, "magnetic_order": "none"}, {"method": "vdW-DF-cx's bands alone, averaged over about 0.1 eV", "program": "VASP 6.6.1", "values": {"Sommerfeld coefficient": 7.96}, "minus_measured": {"Sommerfeld coefficient": -3.14}, "magnetic_order": "none"}, {"method": "vdW-DF2's bands alone, averaged over about 0.1 eV", "program": "VASP 6.6.1", "values": {"Sommerfeld coefficient": 8.92}, "minus_measured": {"Sommerfeld coefficient": -2.18}, "magnetic_order": "none"}, {"method": "vdW-DF3-opt2's bands alone, averaged over about 0.1 eV", "program": "VASP 6.6.1", "values": {"Sommerfeld coefficient": 8.05}, "minus_measured": {"Sommerfeld coefficient": -3.05}, "magnetic_order": "none"}], "meta-GGAs": [{"method": "LAK's bands alone, averaged over about 0.1 eV", "program": "VASP 6.6.1", "qualified_as": {"Sommerfeld coefficient": "in its own ferromagnetic order"}, "values": {"Sommerfeld coefficient": 5.14}, "minus_measured": {"Sommerfeld coefficient": -5.96}, "magnetic_order": "ferromagnetic, undecided"}, {"method": "MS2's bands alone, averaged over about 0.1 eV", "program": "VASP 6.6.1", "values": {"Sommerfeld coefficient": 7.81}, "minus_measured": {"Sommerfeld coefficient": -3.29}, "magnetic_order": "none"}, {"method": "revTPSS's bands alone, averaged over about 0.1 eV", "program": "VASP 6.6.1", "values": {"Sommerfeld coefficient": 7.87}, "minus_measured": {"Sommerfeld coefficient": -3.23}, "magnetic_order": "none"}, {"method": "r²SCAN's bands alone, averaged over about 0.1 eV", "program": "our DFT code", "values": {"Sommerfeld coefficient": 7.1}, "minus_measured": {"Sommerfeld coefficient": -4.0}, "magnetic_order": "none", "vCPU_hours": 1.0, "longest_run": "Our DFT code, r²SCAN single point (12 atoms, 196 k-points, spin-polarised, light settings): 38 s on 4 vCPUs (AMD EPYC)"}, {"method": "r²SCAN's bands alone, averaged over about 0.1 eV", "program": "VASP 6.6.1", "values": {"Sommerfeld coefficient": 7.51}, "minus_measured": {"Sommerfeld coefficient": -3.59}, "magnetic_order": "none"}, {"method": "r²SCAN's bands alone, averaged over about 0.1 eV", "program": "ABINIT 10.8.3", "values": {"Sommerfeld coefficient": 7.56}, "minus_measured": {"Sommerfeld coefficient": -3.54}, "magnetic_order": "none"}, {"method": "r²SCAN+D3's bands alone, averaged over about 0.1 eV", "program": "our DFT code", "values": {"Sommerfeld coefficient": 7.04}, "minus_measured": {"Sommerfeld coefficient": -4.06}, "magnetic_order": "none", "vCPU_hours": 1.1, "longest_run": "Our DFT code, r²SCAN+D3 single point (12 atoms, 196 k-points, spin-polarised, light settings): 62 s on 4 vCPUs (Intel Xeon)"}, {"method": "r²SCAN+D4's bands alone, averaged over about 0.1 eV", "program": "our DFT code", "values": {"Sommerfeld coefficient": 7.06}, "minus_measured": {"Sommerfeld coefficient": -4.04}, "magnetic_order": "none", "vCPU_hours": 1.1, "longest_run": "Our DFT code, r²SCAN+D4 single point (12 atoms, 196 k-points, spin-polarised, light settings): 64 s on 4 vCPUs (Intel Xeon)"}, {"method": "r²SCAN+rVV10's bands alone, averaged over about 0.1 eV", "program": "our DFT code", "values": {"Sommerfeld coefficient": 7.05}, "minus_measured": {"Sommerfeld coefficient": -4.05}, "magnetic_order": "none", "vCPU_hours": 1.4, "longest_run": "Our DFT code, r²SCAN+rVV10 relaxation (12 atoms, 245 k-points, spin-polarised, 6 steps): 34 s on 16 vCPUs (Intel Xeon)"}, {"method": "SCAN's bands alone, averaged over about 0.1 eV", "program": "VASP 6.6.1", "values": {"Sommerfeld coefficient": 7.35}, "minus_measured": {"Sommerfeld coefficient": -3.75}, "magnetic_order": "none"}]}, "without_a_value": [{"methods": ["HSE06 in VASP"], "why": "It gave no result. The cell is over our size limit for HSE06 in VASP, which counts its volume, electrons and k-points."}, {"methods": ["AM05 in VASP"], "why": "Our set-up doesn't run it."}, {"methods": ["optB88-vdW in VASP"], "why": "Our set-up doesn't run it."}, {"methods": ["r²SCAN-L in VASP"], "why": "Our set-up doesn't run it."}, {"methods": ["OFR2 in VASP"], "why": "Our set-up doesn't run it."}]}